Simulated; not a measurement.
{"formula": "Ce2O3", "space_group": "P-3m1", "property": "magnetic order and moments", "units": {}, "notes": ["A real order can be non-collinear, or repeat over a longer distance than any of the few arrangements that are calculated.", "A calculated order is given here only by its sort, so an antiferromagnetic one may have another pattern than the measured one.", "The starting structure is a calculated one from the Materials Project, with 5 atoms in the primitive cell.", "A structure of 1926 has it in P321. This is the accepted one, in P-3m1.", "The ground states with a U are in r²SCAN+U (U = 1 eV on Ce).", "Each ground state has the lowest of a few collinear magnetic orders, which needn't be the real crystal's.", "A method without structure_from relaxed the crystal itself. Its time sums all of its runs on this crystal, with any search of magnetic orders. A method with structure_from starts from that ground state, whose runs its time leaves out, and so does one with relaxed_again_from, which then relaxes the crystal by its own method. Runs on elements and free atoms, which many crystals share, are mostly left out too. Machines differ, so like runs' times can differ severalfold. K-points are counted before symmetry."], "notes_on_several_methods": [{"methods": ["LDA, among collinear orders", "AM05, among collinear orders", "BLYP, among collinear orders", "PBE, among collinear orders", "PBEsol, among collinear orders", "revPBE, among collinear orders", "RPBE, among collinear orders", "optB86b-vdW, among collinear orders", "optB88-vdW, among collinear orders", "PBE+D3, among collinear orders", "rev-vdW-DF2, among collinear orders", "revPBE+D3, among collinear orders", "rVV10, among collinear orders", "vdW-DF-cx, among collinear orders", "vdW-DF3-opt2, among collinear orders", "revTPSS, among collinear orders"], "note": "The ground state's runs didn't search the filling of the open d or f shell, so a state of lower energy, perhaps with a gap, may have been missed."}], "caution": "Some of these results are doubtful; see the notes after them.", "measured": [{"quantity": "magnetic order", "value": "antiferromagnetic", "conditions": "at about 2 K, by muon spin rotation and neutrons, on a polycrystal", "source": "Cote et al., arXiv:2303.11878, 2023"}], "calculated": {"the local density approximation": [{"method": "LDA, among collinear orders", "program": "our DFT code", "values": {"magnetic order": "ferromagnetic"}, "vCPU_hours": 2.0, "longest_run": "Our DFT code, LDA single point (10 atoms, 144 k-points, spin-polarised, light settings): 84 s on 16 vCPUs (Intel Xeon)"}], "GGAs": [{"method": "AM05, among collinear orders", "program": "VASP 6.6.1", "values": {"magnetic order": "ferromagnetic"}}, {"method": "BLYP, among collinear orders", "program": "our DFT code", "values": {"magnetic order": "ferromagnetic"}, "vCPU_hours": 0.92, "longest_run": "Our DFT code, BLYP relaxation (5 atoms, 576 k-points, spin-polarised, 6 steps): 1.7 min on 4 vCPUs (Intel Xeon)"}, {"method": "PBE, among collinear orders", "program": "VASP 6.6.1", "values": {"magnetic order": "ferromagnetic"}}, {"method": "PBE, among collinear orders", "program": "our DFT code", "values": {"magnetic order": "ferromagnetic"}, "vCPU_hours": 0.51, "longest_run": "Our DFT code, PBE single point (10 atoms, 144 k-points, spin-polarised, light settings): 85 s on 4 vCPUs (Intel Xeon)"}, {"method": "PBEsol, among collinear orders", "program": "our DFT code", "values": {"magnetic order": "ferromagnetic"}, "vCPU_hours": 0.66, "longest_run": "Our DFT code, PBEsol single point (10 atoms, 144 k-points, spin-polarised, light settings): 34 s on 4 vCPUs (AMD EPYC)"}, {"method": "PBEsol, among collinear orders", "program": "VASP 6.6.1", "values": {"magnetic order": "ferromagnetic"}}, {"method": "revPBE, among collinear orders", "program": "our DFT code", "values": {"magnetic order": "ferromagnetic"}, "vCPU_hours": 0.53, "longest_run": "Our DFT code, revPBE single point (10 atoms, 144 k-points, spin-polarised, light settings): 99 s on 4 vCPUs (AMD EPYC)"}, {"method": "RPBE, among collinear orders", "program": "our DFT code", "values": {"magnetic order": "ferromagnetic"}, "vCPU_hours": 1.3, "longest_run": "Our DFT code, RPBE single point (10 atoms, 144 k-points, spin-polarised, light settings): 2.1 min on 4 vCPUs (Intel Xeon)"}], "GGAs with dispersion forces": [{"method": "BEEF-vdW, among collinear orders", "program": "VASP 6.6.1", "qualified_as": {"magnetic order": "undecided"}, "caution": "Some of these results are doubtful; see the notes after them.", "values": {"magnetic order": "antiferromagnetic"}}, {"method": "optB86b-vdW, among collinear orders", "program": "VASP 6.6.1", "values": {"magnetic order": "ferromagnetic"}}, {"method": "optB88-vdW, among collinear orders", "program": "VASP 6.6.1", "values": {"magnetic order": "ferromagnetic"}}, {"method": "PBE+D3, among collinear orders", "program": "our DFT code", "values": {"magnetic order": "ferromagnetic"}, "vCPU_hours": 0.91, "longest_run": "Our DFT code, PBE+D3 single point (10 atoms, 144 k-points, spin-polarised, light settings): 82 s on 4 vCPUs (Intel Xeon)"}, {"method": "rev-vdW-DF2, among collinear orders", "program": "VASP 6.6.1", "values": {"magnetic order": "ferromagnetic"}}, {"method": "revPBE+D3, among collinear orders", "program": "our DFT code", "values": {"magnetic order": "ferromagnetic"}, "vCPU_hours": 0.59, "longest_run": "Our DFT code, revPBE+D3 relaxation (10 atoms, 400 k-points, spin-polarised, 5 steps): 52 s on 16 vCPUs (Intel Xeon)"}, {"method": "rVV10, among collinear orders", "program": "VASP 6.6.1", "values": {"magnetic order": "ferromagnetic"}}, {"method": "vdW-DF-cx, among collinear orders", "program": "VASP 6.6.1", "values": {"magnetic order": "ferromagnetic"}}, {"method": "vdW-DF2, among collinear orders", "program": "VASP 6.6.1", "qualified_as": {"magnetic order": "undecided"}, "caution": "Some of these results are doubtful; see the notes after them.", "values": {"magnetic order": "antiferromagnetic"}, "notes_on_the_results": {"notes": ["The order that is lowest in the list has no final run to set against this one, so the pattern of the opposed spins is in doubt."]}}, {"method": "vdW-DF3-opt2, among collinear orders", "program": "VASP 6.6.1", "values": {"magnetic order": "ferromagnetic"}}], "meta-GGAs": [{"method": "LAK, among collinear orders", "program": "VASP 6.6.1", "values": {"magnetic order": "antiferromagnetic"}}, {"method": "MS2, among collinear orders", "program": "VASP 6.6.1", "qualified_as": {"magnetic order": "undecided"}, "caution": "Some of these results are doubtful; see the notes after them.", "values": {"magnetic order": "antiferromagnetic"}}, {"method": "revTPSS, among collinear orders", "program": "VASP 6.6.1", "qualified_as": {"magnetic order": "undecided"}, "values": {"magnetic order": "ferromagnetic"}}, {"method": "r²SCAN+D3, among collinear orders", "program": "our DFT code", "qualified_as": {"magnetic order": "undecided"}, "values": {"magnetic order": "antiferromagnetic"}, "vCPU_hours": 21, "longest_run": "Our DFT code, r²SCAN+D3 single point (20 atoms, 252 k-points, spin-polarised): 18 min on 16 vCPUs (Intel Xeon)"}, {"method": "r²SCAN+D4, among collinear orders", "program": "our DFT code", "qualified_as": {"magnetic order": "undecided"}, "values": {"magnetic order": "antiferromagnetic"}, "vCPU_hours": 34, "longest_run": "Our DFT code, r²SCAN+D4 relaxation (20 atoms, 72 k-points, spin-polarised, 8 steps): 17 min on 16 vCPUs (Intel Xeon)"}, {"method": "r²SCAN+rVV10, among collinear orders", "program": "our DFT code", "values": {"magnetic order": "antiferromagnetic"}, "vCPU_hours": 20, "longest_run": "Our DFT code, r²SCAN+rVV10 relaxation (20 atoms, 72 k-points, spin-polarised, 8 steps): 22 min on 16 vCPUs (Intel Xeon)"}, {"method": "r²SCAN, among collinear orders", "program": "our DFT code", "values": {"magnetic order": "antiferromagnetic"}, "vCPU_hours": 39, "longest_run": "Our DFT code, r²SCAN relaxation (20 atoms, 288 k-points, spin-polarised, 5 steps): 26 min on 16 vCPUs (Intel Xeon)"}, {"method": "r²SCAN, among collinear orders", "program": "VASP 6.6.1", "qualified_as": {"magnetic order": "undecided"}, "caution": "Some of these results are doubtful; see the notes after them.", "values": {"magnetic order": "antiferromagnetic"}, "notes_on_the_results": {"notes": ["The order that is lowest in the list has no final run to set against this one, so the pattern of the opposed spins is in doubt."]}}, {"method": "SCAN, among collinear orders", "program": "VASP 6.6.1", "qualified_as": {"magnetic order": "undecided"}, "caution": "Some of these results are doubtful; see the notes after them.", "values": {"magnetic order": "antiferromagnetic"}}], "functionals with a Hubbard U": [{"method": "r²SCAN+U, among collinear orders", "program": "our DFT code", "values": {"magnetic order": "antiferromagnetic"}, "vCPU_hours": 0.87, "longest_run": "Our DFT code, r²SCAN+U single point (5 atoms, 144 k-points, spin-polarised): 2.2 min on 4 vCPUs (AMD EPYC)"}], "hybrid functionals": [{"method": "B3LYP, among a few collinear orders from r²SCAN's search", "program": "our DFT code", "values": {"magnetic order": "antiferromagnetic"}, "vCPU_hours": 72, "longest_run": "Our DFT code, B3LYP relaxation (20 atoms, 48 k-points, spin-polarised, 6 steps): 46 min on 16 vCPUs (AMD EPYC)"}, {"method": "HSE06+D3, among a few collinear orders from r²SCAN's search", "program": "our DFT code", "values": {"magnetic order": "antiferromagnetic"}, "vCPU_hours": 32, "longest_run": "Our DFT code, r²SCAN+rVV10 relaxation (20 atoms, 72 k-points, spin-polarised, 8 steps): 22 min on 16 vCPUs (Intel Xeon)"}, {"method": "HSE06, among a few collinear orders from r²SCAN's search", "program": "our DFT code", "values": {"magnetic order": "antiferromagnetic"}, "vCPU_hours": 75, "longest_run": "Our DFT code, HSE06 relaxation (20 atoms, 48 k-points, spin-polarised, 6 steps): 60 min on 16 vCPUs (AMD EPYC)"}, {"method": "HSEsol, among a few collinear orders from r²SCAN's search", "program": "our DFT code", "values": {"magnetic order": "antiferromagnetic"}, "vCPU_hours": 86, "longest_run": "Our DFT code, HSEsol relaxation (20 atoms, 48 k-points, spin-polarised, 6 steps): 56 min on 16 vCPUs (AMD EPYC)"}, {"method": "PBE0, among a few collinear orders from r²SCAN's search", "program": "our DFT code", "values": {"magnetic order": "antiferromagnetic"}, "vCPU_hours": 105, "longest_run": "Our DFT code, PBE0 relaxation (20 atoms, 48 k-points, spin-polarised, 6 steps): 1.7 h on 16 vCPUs (AMD EPYC)"}, {"method": "r²SCAN0, among a few collinear orders from r²SCAN's search", "program": "our DFT code", "values": {"magnetic order": "antiferromagnetic"}, "vCPU_hours": 91, "longest_run": "Our DFT code, r²SCAN0 single point (20 atoms, 48 k-points, spin-polarised): 53 min on 16 vCPUs (Intel Xeon)"}, {"method": "r²SCANh, among a few collinear orders from r²SCAN's search", "program": "our DFT code", "qualified_as": {"magnetic order": "its energy against the other sort of order wasn't established"}, "values": {"magnetic order": "antiferromagnetic"}, "vCPU_hours": 66, "longest_run": "Our DFT code, r²SCANh single point (20 atoms, 48 k-points, spin-polarised): 36 min on 16 vCPUs (AMD EPYC)"}]}, "without_a_value": [{"methods": ["r²SCAN in ABINIT"], "why": "Our set-up doesn't run it."}, {"methods": ["r²SCAN-L in VASP"], "why": "Our set-up doesn't run it."}, {"methods": ["OFR2 in VASP"], "why": "Our set-up doesn't run it."}], "notes_on_the_results": {"notes_on_several_methods": [{"methods": ["BEEF-vdW, among collinear orders", "vdW-DF2, among collinear orders", "MS2, among collinear orders", "r²SCAN, among collinear orders in VASP 6.6.1", "SCAN, among collinear orders"], "note": "In our runs on such 4f spins, the parallel order and the best opposed one mostly lie within a few meV, so a difference this large probably comes from another filling of the 4f orbitals. It isn't counted as a coupling of the spins, and the order is in doubt."}]}}